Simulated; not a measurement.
{"formula": "Ba3MgTa2O9", "space_group": "P-3m1", "property": "cell", "units": {"volume": "Å³ per atom", "a": "Å", "c": "Å"}, "notes": ["The measured volume is a single paper's, mostly at room temperature, and other papers' can differ from it by 1 or 2%.", "A calculated cell leaves out zero-point and thermal expansion, unless its method names them.", "The starting structure is a measured one from the Crystallography Open Database, with 15 atoms in the primitive cell.", "A method without structure_from relaxed the crystal itself. Its time sums all of its runs on this crystal, with any search of magnetic orders. A method with structure_from starts from that ground state, whose runs its time leaves out, and so does one with relaxed_again_from, which then relaxes the crystal by its own method. Runs on elements and free atoms, which many crystals share, are mostly left out too. Machines differ, so like runs' times can differ severalfold. K-points are counted before symmetry."], "measured": [{"quantity": "volume", "value": 13.65, "conditions": "at an unlisted temperature", "source": "Lufaso, Chemistry of Materials, 2004; COD 4000400"}, {"quantity": "a", "value": 5.774, "conditions": "at an unlisted temperature", "source": "Lufaso, Chemistry of Materials, 2004; COD 4000400"}, {"quantity": "c", "value": 7.094, "conditions": "at an unlisted temperature", "source": "Lufaso, Chemistry of Materials, 2004; COD 4000400"}], "calculated": {"the local density approximation": [{"method": "LDA", "program": "our DFT code", "values": {"volume": 13.11, "a": 5.695, "c": 7}, "minus_measured": {"volume": -0.54, "a": -0.079, "c": -0.094}, "volume_above_measured_percent": -4.0, "vCPU_hours": 0.041, "longest_run": "Our DFT code, LDA relaxation (15 atoms, 4×4×4 k-mesh, 7 steps): 15 s on 4 vCPUs (AMD EPYC)"}], "GGAs": [{"method": "AM05", "program": "VASP 6.6.1", "values": {"volume": 13.59, "a": 5.764, "c": 7.083}, "minus_measured": {"volume": -0.06, "a": -0.01, "c": -0.011}, "volume_above_measured_percent": -0.5}, {"method": "BLYP", "program": "our DFT code", "values": {"volume": 14.47, "a": 5.887, "c": 7.231}, "minus_measured": {"volume": 0.82, "a": 0.113, "c": 0.137}, "volume_above_measured_percent": 6.0, "vCPU_hours": 0.064, "longest_run": "Our DFT code, BLYP relaxation (15 atoms, 4×4×4 k-mesh, 8 steps): 31 s on 4 vCPUs (Intel Xeon)"}, {"method": "PBE", "program": "VASP 6.6.1", "values": {"volume": 14.02, "a": 5.825, "c": 7.157}, "minus_measured": {"volume": 0.37, "a": 0.051, "c": 0.063}, "volume_above_measured_percent": 2.7}, {"method": "PBE", "program": "our DFT code", "values": {"volume": 14.01, "a": 5.824, "c": 7.155}, "minus_measured": {"volume": 0.36, "a": 0.05, "c": 0.061}, "volume_above_measured_percent": 2.6, "vCPU_hours": 0.1, "longest_run": "Our DFT code, PBE relaxation (15 atoms, 4×4×4 k-mesh, 8 steps): 70 s on 4 vCPUs (AMD EPYC)"}, {"method": "PBEsol", "program": "our DFT code", "values": {"volume": 13.5, "a": 5.751, "c": 7.068}, "minus_measured": {"volume": -0.15, "a": -0.023, "c": -0.026}, "volume_above_measured_percent": -1.2, "vCPU_hours": 0.058, "longest_run": "Our DFT code, PBEsol relaxation (15 atoms, 4×4×4 k-mesh, 8 steps): 29 s on 4 vCPUs (Intel Xeon)"}, {"method": "PBEsol", "program": "VASP 6.6.1", "values": {"volume": 13.51, "a": 5.754, "c": 7.071}, "minus_measured": {"volume": -0.14, "a": -0.02, "c": -0.023}, "volume_above_measured_percent": -1.0}, {"method": "revPBE", "program": "our DFT code", "values": {"volume": 14.31, "a": 5.866, "c": 7.205}, "minus_measured": {"volume": 0.66, "a": 0.092, "c": 0.111}, "volume_above_measured_percent": 4.8, "vCPU_hours": 0.043, "longest_run": "Our DFT code, revPBE relaxation (15 atoms, 4×4×4 k-mesh, 7 steps): 16 s on 4 vCPUs (AMD EPYC)"}, {"method": "RPBE", "program": "our DFT code", "values": {"volume": 14.42, "a": 5.881, "c": 7.224}, "minus_measured": {"volume": 0.77, "a": 0.107, "c": 0.13}, "volume_above_measured_percent": 5.6, "vCPU_hours": 0.062, "longest_run": "Our DFT code, RPBE relaxation (15 atoms, 4×4×4 k-mesh, 8 steps): 22 s on 4 vCPUs (AMD EPYC)"}], "GGAs with dispersion forces": [{"method": "BEEF-vdW", "program": "VASP 6.6.1", "values": {"volume": 14.14, "a": 5.842, "c": 7.176}, "minus_measured": {"volume": 0.49, "a": 0.068, "c": 0.082}, "volume_above_measured_percent": 3.6}, {"method": "optB86b-vdW", "program": "VASP 6.6.1", "values": {"volume": 13.7, "a": 5.78, "c": 7.103}, "minus_measured": {"volume": 0.05, "a": 0.006, "c": 0.009}, "volume_above_measured_percent": 0.3}, {"method": "optB88-vdW", "program": "VASP 6.6.1", "values": {"volume": 13.83, "a": 5.799, "c": 7.126}, "minus_measured": {"volume": 0.18, "a": 0.025, "c": 0.032}, "volume_above_measured_percent": 1.3}, {"method": "PBE+D3", "program": "our DFT code", "values": {"volume": 13.72, "a": 5.782, "c": 7.106}, "minus_measured": {"volume": 0.07, "a": 0.008, "c": 0.012}, "volume_above_measured_percent": 0.4, "vCPU_hours": 0.054, "longest_run": "Our DFT code, PBE+D3 single point with band energies (15 atoms, 4×4×4 k-mesh, bands at 39 k-points): 18 s on 4 vCPUs (AMD EPYC)"}, {"method": "rev-vdW-DF2", "program": "VASP 6.6.1", "values": {"volume": 13.74, "a": 5.785, "c": 7.109}, "minus_measured": {"volume": 0.09, "a": 0.011, "c": 0.015}, "volume_above_measured_percent": 0.6}, {"method": "revPBE+D3", "program": "our DFT code", "values": {"volume": 13.75, "a": 5.787, "c": 7.111}, "minus_measured": {"volume": 0.1, "a": 0.013, "c": 0.017}, "volume_above_measured_percent": 0.7, "vCPU_hours": 0.044, "longest_run": "Our DFT code, revPBE+D3 relaxation (15 atoms, 4×4×4 k-mesh, 7 steps): 15 s on 4 vCPUs (AMD EPYC)"}, {"method": "rVV10", "program": "VASP 6.6.1", "values": {"volume": 14.1, "a": 5.836, "c": 7.172}, "minus_measured": {"volume": 0.45, "a": 0.062, "c": 0.078}, "volume_above_measured_percent": 3.3}, {"method": "vdW-DF-cx", "program": "VASP 6.6.1", "values": {"volume": 13.59, "a": 5.764, "c": 7.083}, "minus_measured": {"volume": -0.06, "a": -0.01, "c": -0.011}, "volume_above_measured_percent": -0.5}, {"method": "vdW-DF2", "program": "VASP 6.6.1", "values": {"volume": 14.68, "a": 5.916, "c": 7.267}, "minus_measured": {"volume": 1.03, "a": 0.142, "c": 0.173}, "volume_above_measured_percent": 7.5}, {"method": "vdW-DF3-opt2", "program": "VASP 6.6.1", "values": {"volume": 13.67, "a": 5.776, "c": 7.098}, "minus_measured": {"volume": 0.02, "a": 0.002, "c": 0.004}, "volume_above_measured_percent": 0.1}], "meta-GGAs": [{"method": "LAK", "program": "VASP 6.6.1", "values": {"volume": 14.0, "a": 5.822, "c": 7.154}, "minus_measured": {"volume": 0.35, "a": 0.048, "c": 0.06}, "volume_above_measured_percent": 2.5}, {"method": "MS2", "program": "VASP 6.6.1", "values": {"volume": 13.59, "a": 5.764, "c": 7.082}, "minus_measured": {"volume": -0.06, "a": -0.01, "c": -0.012}, "volume_above_measured_percent": -0.5}, {"method": "revTPSS", "program": "VASP 6.6.1", "values": {"volume": 13.7, "a": 5.78, "c": 7.102}, "minus_measured": {"volume": 0.05, "a": 0.006, "c": 0.008}, "volume_above_measured_percent": 0.3}, {"method": "r²SCAN", "program": "our DFT code", "values": {"volume": 13.7, "a": 5.781, "c": 7.102}, "minus_measured": {"volume": 0.05, "a": 0.007, "c": 0.008}, "volume_above_measured_percent": 0.4, "vCPU_hours": 0.079, "longest_run": "Our DFT code, r²SCAN single point (15 atoms, 4×4×4 k-mesh, spin-polarised): 17 s on 4 vCPUs (AMD EPYC)"}, {"method": "r²SCAN", "program": "VASP 6.6.1", "values": {"volume": 13.69, "a": 5.779, "c": 7.102}, "minus_measured": {"volume": 0.04, "a": 0.005, "c": 0.008}, "volume_above_measured_percent": 0.3}, {"method": "r²SCAN", "program": "ABINIT 10.8.3", "values": {"volume": 13.8, "a": 5.794, "c": 7.12}, "minus_measured": {"volume": 0.15, "a": 0.02, "c": 0.026}, "volume_above_measured_percent": 1.1}, {"method": "r²SCAN+D3", "program": "our DFT code", "values": {"volume": 13.57, "a": 5.762, "c": 7.08}, "minus_measured": {"volume": -0.08, "a": -0.012, "c": -0.014}, "volume_above_measured_percent": -0.6, "vCPU_hours": 0.072, "longest_run": "Our DFT code, r²SCAN+D3 relaxation (15 atoms, 4×4×4 k-mesh, 8 steps): 26 s on 4 vCPUs (AMD EPYC)"}, {"method": "r²SCAN+D4", "program": "our DFT code", "values": {"volume": 13.62, "a": 5.769, "c": 7.089}, "minus_measured": {"volume": -0.03, "a": -0.005, "c": -0.005}, "volume_above_measured_percent": -0.2, "vCPU_hours": 0.079, "longest_run": "Our DFT code, r²SCAN+D4 relaxation (15 atoms, 4×4×4 k-mesh, 8 steps): 32 s on 4 vCPUs (AMD EPYC)"}, {"method": "r²SCAN+rVV10", "program": "our DFT code", "values": {"volume": 13.56, "a": 5.76, "c": 7.079}, "minus_measured": {"volume": -0.09, "a": -0.014, "c": -0.015}, "volume_above_measured_percent": -0.7, "vCPU_hours": 0.37, "longest_run": "Our DFT code, r²SCAN+rVV10 relaxation (15 atoms, 4×4×4 k-mesh, 7 steps): 66 s on 16 vCPUs (AMD EPYC)"}, {"method": "SCAN", "program": "VASP 6.6.1", "values": {"volume": 13.59, "a": 5.766, "c": 7.083}, "minus_measured": {"volume": -0.06, "a": -0.008, "c": -0.011}, "volume_above_measured_percent": -0.4}], "hybrid functionals": [{"method": "B3LYP", "program": "our DFT code", "values": {"volume": 14.07, "a": 5.831, "c": 7.166}, "minus_measured": {"volume": 0.42, "a": 0.057, "c": 0.072}, "volume_above_measured_percent": 3.0, "vCPU_hours": 0.63, "longest_run": "Our DFT code, B3LYP relaxation (15 atoms, 18 k-points, 7 steps): 1.7 min on 16 vCPUs (Intel Xeon)"}, {"method": "HSE06", "program": "our DFT code", "values": {"volume": 13.65, "a": 5.773, "c": 7.095}, "minus_measured": {"volume": 0.0, "a": -0.001, "c": 0.001}, "volume_above_measured_percent": 0.0, "vCPU_hours": 0.45, "longest_run": "Our DFT code, HSE06 relaxation (15 atoms, 18 k-points, 7 steps): 52 s on 16 vCPUs (AMD EPYC)"}, {"method": "HSE06", "program": "VASP 6.6.1", "values": {"volume": 13.64, "a": 5.771, "c": 7.091}, "minus_measured": {"volume": -0.01, "a": -0.003, "c": -0.003}, "volume_above_measured_percent": -0.1}, {"method": "HSE06+D3", "program": "our DFT code", "values": {"volume": 13.26, "a": 5.717, "c": 7.027}, "minus_measured": {"volume": -0.39, "a": -0.057, "c": -0.067}, "volume_above_measured_percent": -2.9, "vCPU_hours": 0.95, "longest_run": "Our DFT code, r²SCAN+rVV10 relaxation (15 atoms, 4×4×4 k-mesh, 7 steps): 66 s on 16 vCPUs (AMD EPYC)"}, {"method": "HSEsol", "program": "our DFT code", "values": {"volume": 13.32, "a": 5.725, "c": 7.037}, "minus_measured": {"volume": -0.33, "a": -0.049, "c": -0.057}, "volume_above_measured_percent": -2.5, "vCPU_hours": 0.48, "longest_run": "Our DFT code, HSEsol relaxation (15 atoms, 18 k-points, 6 steps): 73 s on 16 vCPUs (AMD EPYC)"}, {"method": "PBE0", "program": "our DFT code", "values": {"volume": 13.65, "a": 5.773, "c": 7.095}, "minus_measured": {"volume": 0.0, "a": -0.001, "c": 0.001}, "volume_above_measured_percent": 0.0, "vCPU_hours": 0.48, "longest_run": "Our DFT code, PBE0 relaxation (15 atoms, 18 k-points, 7 steps): 70 s on 16 vCPUs (AMD EPYC)"}, {"method": "r²SCAN0", "program": "our DFT code", "values": {"volume": 13.51, "a": 5.752, "c": 7.07}, "minus_measured": {"volume": -0.14, "a": -0.022, "c": -0.024}, "volume_above_measured_percent": -1.1, "vCPU_hours": 0.54, "longest_run": "Our DFT code, r²SCAN0 single point with band energies (15 atoms, 36 k-points, bands at 1 k-point): 53 s on 16 vCPUs (AMD EPYC)"}, {"method": "r²SCANh", "program": "our DFT code", "values": {"volume": 13.63, "a": 5.77, "c": 7.089}, "minus_measured": {"volume": -0.02, "a": -0.004, "c": -0.005}, "volume_above_measured_percent": -0.2, "vCPU_hours": 0.36, "longest_run": "Our DFT code, r²SCANh relaxation (15 atoms, 18 k-points, 5 steps): 46 s on 16 vCPUs (AMD EPYC)"}]}, "without_a_value": [{"methods": ["r²SCAN-L in VASP"], "why": "Our set-up doesn't run it."}, {"methods": ["OFR2 in VASP"], "why": "Our set-up doesn't run it."}]}